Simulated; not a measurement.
{"formula": "Dy4GaSbS9", "space_group": "Aea2", "property": "cell", "units": {"volume": "Å³ per atom", "a": "Å", "b": "Å", "c": "Å"}, "notes": ["The measured volume is a single paper's, mostly at room temperature, and other papers' can differ from it by 1 or 2%.", "A calculated cell leaves out zero-point and thermal expansion, unless its method names them.", "The starting structure is a measured one from the Crystallography Open Database, with 60 atoms in the primitive cell.", "Our PAW files hold the 4f electrons of Dy in the core, as those of a trivalent ion, so its 4f moments and levels are left out unless a method treats that shell by name.", "A method without structure_from relaxed the crystal itself. Its time sums all of its runs on this crystal, with any search of magnetic orders. A method with structure_from starts from that ground state, whose runs its time leaves out, and so does one with relaxed_again_from, which then relaxes the crystal by its own method. Runs on elements and free atoms, which many crystals share, are mostly left out too. Machines differ, so like runs' times can differ severalfold. K-points are counted before symmetry."], "measured": [{"quantity": "volume", "value": 21.73, "conditions": "at an unlisted temperature", "source": "Chen et al., Journal of the American Chemical Society, 2011; COD 4105843"}, {"quantity": "a", "value": 13.476, "conditions": "at an unlisted temperature", "source": "Chen et al., Journal of the American Chemical Society, 2011; COD 4105843"}, {"quantity": "b", "value": 13.81, "conditions": "at an unlisted temperature", "source": "Chen et al., Journal of the American Chemical Society, 2011; COD 4105843"}, {"quantity": "c", "value": 14.011, "conditions": "at an unlisted temperature", "source": "Chen et al., Journal of the American Chemical Society, 2011; COD 4105843"}], "calculated": {"the local density approximation": [{"method": "LDA", "program": "our DFT code", "values": {"volume": 20.41, "a": 13.225, "b": 13.471, "c": 13.747}, "minus_measured": {"volume": -1.32, "a": -0.251, "b": -0.339, "c": -0.264}, "volume_above_measured_percent": -6.1, "vCPU_hours": 3.6, "longest_run": "Our DFT code, LDA relaxation (60 atoms, 8 k-points, 8 steps): 5.5 min on 16 vCPUs (Intel Xeon)"}], "GGAs": [{"method": "AM05", "program": "VASP 6.6.1", "values": {"volume": 21.2, "a": 13.358, "b": 13.631, "c": 13.973}, "minus_measured": {"volume": -0.53, "a": -0.118, "b": -0.179, "c": -0.038}, "volume_above_measured_percent": -2.4}, {"method": "BLYP", "program": "our DFT code", "values": {"volume": 23.93, "a": 13.777, "b": 14.272, "c": 14.605}, "minus_measured": {"volume": 2.2, "a": 0.301, "b": 0.462, "c": 0.594}, "volume_above_measured_percent": 10.1, "vCPU_hours": 3.9, "longest_run": "Our DFT code, BLYP single point with band energies (60 atoms, 8 k-points, bands at 26 k-points): 5.2 min on 16 vCPUs (AMD EPYC)"}, {"method": "PBE", "program": "VASP 6.6.1", "values": {"volume": 22.21, "a": 13.537, "b": 13.873, "c": 14.194}, "minus_measured": {"volume": 0.48, "a": 0.061, "b": 0.063, "c": 0.183}, "volume_above_measured_percent": 2.2}, {"method": "PBE", "program": "our DFT code", "values": {"volume": 22.22, "a": 13.539, "b": 13.876, "c": 14.196}, "minus_measured": {"volume": 0.49, "a": 0.063, "b": 0.066, "c": 0.185}, "volume_above_measured_percent": 2.3, "vCPU_hours": 4.0, "longest_run": "Our DFT code, PBE single point (60 atoms, 8 k-points, spin-polarised): 3.5 min on 16 vCPUs (Intel Xeon)"}, {"method": "PBEsol", "program": "our DFT code", "values": {"volume": 21.04, "a": 13.343, "b": 13.609, "c": 13.902}, "minus_measured": {"volume": -0.69, "a": -0.133, "b": -0.201, "c": -0.109}, "volume_above_measured_percent": -3.2, "vCPU_hours": 2.5, "longest_run": "Our DFT code, PBEsol single point with band energies (60 atoms, 8 k-points, bands at 47 k-points): 4.0 min on 16 vCPUs (AMD EPYC)"}, {"method": "PBEsol", "program": "VASP 6.6.1", "values": {"volume": 21.03, "a": 13.341, "b": 13.605, "c": 13.904}, "minus_measured": {"volume": -0.7, "a": -0.135, "b": -0.205, "c": -0.107}, "volume_above_measured_percent": -3.2}, {"method": "revPBE", "program": "our DFT code", "values": {"volume": 22.89, "a": 13.638, "b": 14.023, "c": 14.362}, "minus_measured": {"volume": 1.16, "a": 0.162, "b": 0.213, "c": 0.351}, "volume_above_measured_percent": 5.3, "vCPU_hours": 5.5, "longest_run": "Our DFT code, revPBE single point with band energies (60 atoms, 8 k-points, bands at 27 k-points): 8.0 min on 16 vCPUs (Intel Xeon)"}, {"method": "RPBE", "program": "our DFT code", "values": {"volume": 23.15, "a": 13.677, "b": 14.078, "c": 14.427}, "minus_measured": {"volume": 1.42, "a": 0.201, "b": 0.268, "c": 0.416}, "volume_above_measured_percent": 6.5, "vCPU_hours": 3.9, "longest_run": "Our DFT code, RPBE single point with band energies (60 atoms, 8 k-points, bands at 27 k-points): 4.3 min on 16 vCPUs (Intel Xeon)"}], "GGAs with dispersion forces": [{"method": "BEEF-vdW", "program": "VASP 6.6.1", "values": {"volume": 22.47, "a": 13.605, "b": 13.966, "c": 14.19}, "minus_measured": {"volume": 0.74, "a": 0.129, "b": 0.156, "c": 0.179}, "volume_above_measured_percent": 3.4}, {"method": "optB86b-vdW", "program": "VASP 6.6.1", "values": {"volume": 21.5, "a": 13.45, "b": 13.737, "c": 13.964}, "minus_measured": {"volume": -0.23, "a": -0.026, "b": -0.073, "c": -0.047}, "volume_above_measured_percent": -1.1}, {"method": "optB88-vdW", "program": "VASP 6.6.1", "values": {"volume": 21.95, "a": 13.524, "b": 13.845, "c": 14.067}, "minus_measured": {"volume": 0.22, "a": 0.048, "b": 0.035, "c": 0.056}, "volume_above_measured_percent": 1.0}, {"method": "PBE+D3", "program": "our DFT code", "values": {"volume": 21.18, "a": 13.391, "b": 13.673, "c": 13.883}, "minus_measured": {"volume": -0.55, "a": -0.085, "b": -0.137, "c": -0.128}, "volume_above_measured_percent": -2.5, "vCPU_hours": 4.9, "longest_run": "Our DFT code, PBE+D3 single point with band energies (60 atoms, 8 k-points, bands at 47 k-points): 8.5 min on 16 vCPUs (Intel Xeon)"}, {"method": "rev-vdW-DF2", "program": "VASP 6.6.1", "values": {"volume": 21.56, "a": 13.457, "b": 13.751, "c": 13.98}, "minus_measured": {"volume": -0.17, "a": -0.019, "b": -0.059, "c": -0.031}, "volume_above_measured_percent": -0.8}, {"method": "revPBE+D3", "program": "our DFT code", "values": {"volume": 20.8, "a": 13.342, "b": 13.616, "c": 13.742}, "minus_measured": {"volume": -0.93, "a": -0.134, "b": -0.194, "c": -0.269}, "volume_above_measured_percent": -4.3, "vCPU_hours": 4.6, "longest_run": "Our DFT code, revPBE+D3 single point with band energies (60 atoms, 8 k-points, bands at 53 k-points): 6.0 min on 16 vCPUs (AMD EPYC)"}, {"method": "rVV10", "program": "VASP 6.6.1", "values": {"volume": 22.44, "a": 13.623, "b": 13.958, "c": 14.158}, "minus_measured": {"volume": 0.71, "a": 0.147, "b": 0.148, "c": 0.147}, "volume_above_measured_percent": 3.3}, {"method": "vdW-DF-cx", "program": "VASP 6.6.1", "values": {"volume": 21.16, "a": 13.391, "b": 13.66, "c": 13.879}, "minus_measured": {"volume": -0.57, "a": -0.085, "b": -0.15, "c": -0.132}, "volume_above_measured_percent": -2.6}, {"method": "vdW-DF2", "program": "VASP 6.6.1", "values": {"volume": 23.97, "a": 13.876, "b": 14.284, "c": 14.514}, "minus_measured": {"volume": 2.24, "a": 0.4, "b": 0.474, "c": 0.503}, "volume_above_measured_percent": 10.3}, {"method": "vdW-DF3-opt2", "program": "VASP 6.6.1", "values": {"volume": 21.41, "a": 13.432, "b": 13.72, "c": 13.944}, "minus_measured": {"volume": -0.32, "a": -0.044, "b": -0.09, "c": -0.067}, "volume_above_measured_percent": -1.4}], "meta-GGAs": [{"method": "LAK", "program": "VASP 6.6.1", "values": {"volume": 22.85, "a": 13.632, "b": 14.065, "c": 14.304}, "minus_measured": {"volume": 1.12, "a": 0.156, "b": 0.255, "c": 0.293}, "volume_above_measured_percent": 5.2}, {"method": "MS2", "program": "VASP 6.6.1", "values": {"volume": 21.57, "a": 13.433, "b": 13.73, "c": 14.035}, "minus_measured": {"volume": -0.16, "a": -0.043, "b": -0.08, "c": 0.024}, "volume_above_measured_percent": -0.7}, {"method": "r²SCAN", "program": "our DFT code", "values": {"volume": 21.94, "a": 13.488, "b": 13.842, "c": 14.099}, "minus_measured": {"volume": 0.21, "a": 0.012, "b": 0.032, "c": 0.088}, "volume_above_measured_percent": 1.0}, {"method": "r²SCAN", "program": "VASP 6.6.1", "values": {"volume": 21.94, "a": 13.49, "b": 13.839, "c": 14.101}, "minus_measured": {"volume": 0.21, "a": 0.014, "b": 0.029, "c": 0.09}, "volume_above_measured_percent": 1.0}, {"method": "r²SCAN+D3", "program": "our DFT code", "values": {"volume": 21.49, "a": 13.419, "b": 13.753, "c": 13.973}, "minus_measured": {"volume": -0.24, "a": -0.057, "b": -0.057, "c": -0.038}, "volume_above_measured_percent": -1.1, "vCPU_hours": 2.7, "longest_run": "Our DFT code, r²SCAN+D3 single point with band energies (60 atoms, 8 k-points, bands at 47 k-points): 2.9 min on 16 vCPUs (Intel Xeon)"}, {"method": "r²SCAN+D4", "program": "our DFT code", "values": {"volume": 21.63, "a": 13.443, "b": 13.779, "c": 14.013}, "minus_measured": {"volume": -0.1, "a": -0.033, "b": -0.031, "c": 0.002}, "volume_above_measured_percent": -0.5, "vCPU_hours": 1.8, "longest_run": "Our DFT code, r²SCAN+D4 single point with band energies (60 atoms, 8 k-points, bands at 37 k-points): 3.6 min on 16 vCPUs (Intel Xeon)"}, {"method": "r²SCAN+rVV10", "program": "our DFT code", "values": {"volume": 21.56, "a": 13.439, "b": 13.765, "c": 13.986}, "minus_measured": {"volume": -0.17, "a": -0.037, "b": -0.045, "c": -0.025}, "volume_above_measured_percent": -0.8}, {"method": "SCAN", "program": "VASP 6.6.1", "values": {"volume": 21.71, "a": 13.452, "b": 13.788, "c": 14.049}, "minus_measured": {"volume": -0.02, "a": -0.024, "b": -0.022, "c": 0.038}, "volume_above_measured_percent": -0.1}], "hybrid functionals": [{"method": "B3LYP", "program": "our DFT code", "values": {"volume": 23.25, "a": 13.657, "b": 14.158, "c": 14.427}, "minus_measured": {"volume": 1.52, "a": 0.181, "b": 0.348, "c": 0.416}, "volume_above_measured_percent": 7.0, "vCPU_hours": 45, "longest_run": "Our DFT code, B3LYP relaxation (60 atoms, 4 k-points, 11 steps): 74 min on 32 vCPUs (AMD EPYC)"}, {"method": "HSE06", "program": "our DFT code", "values": {"volume": 21.87, "a": 13.464, "b": 13.819, "c": 14.104}, "minus_measured": {"volume": 0.14, "a": -0.012, "b": 0.009, "c": 0.093}, "volume_above_measured_percent": 0.6}, {"method": "HSE06+D3", "program": "our DFT code", "values": {"volume": 20.67, "a": 13.285, "b": 13.566, "c": 13.764}, "minus_measured": {"volume": -1.06, "a": -0.191, "b": -0.244, "c": -0.247}, "volume_above_measured_percent": -4.9, "vCPU_hours": 23, "longest_run": "Our DFT code, HSE06+D3 relaxation (60 atoms, 4 k-points, 8 steps): 26 min on 32 vCPUs (AMD EPYC)"}, {"method": "HSEsol", "program": "our DFT code", "values": {"volume": 21.11, "a": 13.34, "b": 13.644, "c": 13.919}, "minus_measured": {"volume": -0.62, "a": -0.136, "b": -0.166, "c": -0.092}, "volume_above_measured_percent": -2.8, "vCPU_hours": 20, "longest_run": "Our DFT code, HSEsol relaxation (60 atoms, 4 k-points, 8 steps): 29 min on 32 vCPUs (AMD EPYC)"}, {"method": "PBE0", "program": "our DFT code", "values": {"volume": 21.86, "a": 13.464, "b": 13.819, "c": 14.101}, "minus_measured": {"volume": 0.13, "a": -0.012, "b": 0.009, "c": 0.09}, "volume_above_measured_percent": 0.6, "vCPU_hours": 15, "longest_run": "Our DFT code, PBE0 relaxation (60 atoms, 4 k-points, 6 steps): 18 min on 32 vCPUs (AMD EPYC)"}, {"method": "r²SCAN0", "program": "our DFT code", "values": {"volume": 21.78, "a": 13.453, "b": 13.816, "c": 14.064}, "minus_measured": {"volume": 0.05, "a": -0.023, "b": 0.006, "c": 0.053}, "volume_above_measured_percent": 0.2, "vCPU_hours": 17, "longest_run": "Our DFT code, r²SCAN0 relaxation (60 atoms, 4 k-points, 6 steps): 20 min on 32 vCPUs (AMD EPYC)"}, {"method": "r²SCANh", "program": "our DFT code", "values": {"volume": 21.87, "a": 13.472, "b": 13.83, "c": 14.085}, "minus_measured": {"volume": 0.14, "a": -0.004, "b": 0.02, "c": 0.074}, "volume_above_measured_percent": 0.6, "vCPU_hours": 45, "longest_run": "Our DFT code, r²SCANh relaxation (60 atoms, 4 k-points, 6 steps): 51 min on 32 vCPUs (Intel Xeon)"}]}, "without_a_value": [{"methods": ["HSE06 in VASP"], "why": "Our set-up doesn't run it."}, {"methods": ["r²SCAN in ABINIT"], "why": "Our set-up doesn't run it."}, {"methods": ["r²SCAN-L in VASP"], "why": "Our set-up doesn't run it."}, {"methods": ["OFR2 in VASP"], "why": "Our set-up doesn't run it."}]}